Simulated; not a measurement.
{"formula": "KFeO2", "space_group": "Pbca", "property": "cell", "units": {"volume": "Å³ per atom", "a": "Å", "b": "Å", "c": "Å"}, "notes": ["The measured volume is a single paper's, mostly at room temperature, and other papers' can differ from it by 1 or 2%.", "A calculated cell leaves out zero-point and thermal expansion, unless its method names them.", "The starting structure is a measured one from the Crystallography Open Database, with 64 atoms in the primitive cell.", "The ground states with a U are in r²SCAN+U (U = 2.5 eV on Fe) and PBE+U (U = 3.5 eV on Fe).", "Each ground state has the lowest of a few collinear magnetic orders, which needn't be the real crystal's.", "A method without structure_from relaxed the crystal itself. Its time sums all of its runs on this crystal, with any search of magnetic orders. A method with structure_from starts from that ground state, whose runs its time leaves out, and so does one with relaxed_again_from, which then relaxes the crystal by its own method. Runs on elements and free atoms, which many crystals share, are mostly left out too. Machines differ, so like runs' times can differ severalfold. K-points are counted before symmetry."], "measured": [{"quantity": "volume", "value": 15.55, "conditions": "at an unlisted temperature", "source": "Tomkowicz and Szytuła, Journal of Physics and Chemistry of Solids 38, 1117, 1977; COD 1530885"}, {"quantity": "a", "value": 5.577, "conditions": "at an unlisted temperature", "source": "Tomkowicz and Szytuła, Journal of Physics and Chemistry of Solids 38, 1117, 1977; COD 1530885"}, {"quantity": "b", "value": 11.227, "conditions": "at an unlisted temperature", "source": "Tomkowicz and Szytuła, Journal of Physics and Chemistry of Solids 38, 1117, 1977; COD 1530885"}, {"quantity": "c", "value": 15.89, "conditions": "at an unlisted temperature", "source": "Tomkowicz and Szytuła, Journal of Physics and Chemistry of Solids 38, 1117, 1977; COD 1530885"}], "calculated": {"learned potentials": [{"method": "PET-OMATPES (a learned potential that was trained on r²SCAN), at its own relaxed structure and not DFT's", "program": "UPET 0.3.1; MACE 0.3.16; ASE 3.30", "calculation": "a look by learned potentials", "values": {"volume": 15.68}, "minus_measured": {"volume": 0.13}, "vCPU_hours": 0.52, "longest_run": "The learned potentials MACE-MPA-0, PET-MAD, PET-OMat and PET-OMATPES, relaxation in each (64 atoms): 1.8 min on 4 vCPUs (Intel Xeon)"}], "the local density approximation": [{"method": "LDA", "program": "our DFT code", "values": {"volume": 14.16, "a": 5.378, "b": 10.823, "c": 15.572}, "minus_measured": {"volume": -1.39, "a": -0.199, "b": -0.404, "c": -0.318}, "volume_above_measured_percent": -8.9, "magnetic_order": "antiferromagnetic", "vCPU_hours": 65, "longest_run": "Our DFT code, LDA relaxation (64 atoms, 48 k-points, spin-polarised, 24 steps): 57 min on 16 vCPUs (Intel Xeon)"}], "GGAs": [{"method": "AM05", "program": "VASP 6.6.1", "values": {"volume": 15.48, "a": 5.604, "b": 11.208, "c": 15.779}, "minus_measured": {"volume": -0.07, "a": 0.027, "b": -0.019, "c": -0.111}, "volume_above_measured_percent": -0.4, "magnetic_order": "antiferromagnetic"}, {"method": "BLYP", "program": "our DFT code", "values": {"volume": 16.59, "a": 5.757, "b": 11.498, "c": 16.04}, "minus_measured": {"volume": 1.04, "a": 0.18, "b": 0.271, "c": 0.15}, "volume_above_measured_percent": 6.7, "magnetic_order": "antiferromagnetic", "vCPU_hours": 20, "longest_run": "Our DFT code, BLYP single point with band energies (64 atoms, 40 k-points, bands at 13 k-points, spin-polarised): 4.5 min on 16 vCPUs (Intel Xeon)"}, {"method": "PBE", "program": "VASP 6.6.1", "values": {"volume": 16.01, "a": 5.664, "b": 11.329, "c": 15.966}, "minus_measured": {"volume": 0.46, "a": 0.087, "b": 0.102, "c": 0.076}, "volume_above_measured_percent": 3.0, "magnetic_order": "antiferromagnetic"}, {"method": "PBE", "program": "our DFT code", "values": {"volume": 16.03, "a": 5.669, "b": 11.339, "c": 15.963}, "minus_measured": {"volume": 0.48, "a": 0.092, "b": 0.112, "c": 0.073}, "volume_above_measured_percent": 3.1, "magnetic_order": "antiferromagnetic", "vCPU_hours": 20, "longest_run": "Our DFT code, PBE single point with band energies (64 atoms, 40 k-points, bands at 39 k-points, spin-polarised): 3.7 min on 16 vCPUs (Intel Xeon)"}, {"method": "PBEsol", "program": "our DFT code", "values": {"volume": 15.15, "a": 5.54, "b": 11.098, "c": 15.767}, "minus_measured": {"volume": -0.4, "a": -0.037, "b": -0.129, "c": -0.123}, "volume_above_measured_percent": -2.6, "magnetic_order": "antiferromagnetic", "vCPU_hours": 58, "longest_run": "Our DFT code, PBEsol single point with band energies (64 atoms, 48 k-points, bands at 41 k-points, spin-polarised): 4.5 min on 16 vCPUs (Intel Xeon)"}, {"method": "PBEsol", "program": "VASP 6.6.1", "values": {"volume": 15.08, "a": 5.517, "b": 11.076, "c": 15.789}, "minus_measured": {"volume": -0.47, "a": -0.06, "b": -0.151, "c": -0.101}, "volume_above_measured_percent": -3.0, "magnetic_order": "antiferromagnetic"}, {"method": "revPBE", "program": "our DFT code", "values": {"volume": 16.74, "a": 5.764, "b": 11.525, "c": 16.131}, "minus_measured": {"volume": 1.19, "a": 0.187, "b": 0.298, "c": 0.241}, "volume_above_measured_percent": 7.7, "magnetic_order": "antiferromagnetic", "vCPU_hours": 23, "longest_run": "Our DFT code, revPBE single point with band energies (64 atoms, 40 k-points, bands at 39 k-points, spin-polarised): 4.7 min on 16 vCPUs (Intel Xeon)"}, {"method": "RPBE", "program": "our DFT code", "values": {"volume": 16.83, "a": 5.742, "b": 11.52, "c": 16.285}, "minus_measured": {"volume": 1.28, "a": 0.165, "b": 0.293, "c": 0.395}, "volume_above_measured_percent": 8.3, "magnetic_order": "antiferromagnetic", "vCPU_hours": 21, "longest_run": "Our DFT code, RPBE single point with band energies (64 atoms, 40 k-points, bands at 39 k-points, spin-polarised): 6.2 min on 16 vCPUs (Intel Xeon)"}], "GGAs with dispersion forces": [{"method": "optB86b-vdW", "program": "VASP 6.6.1", "values": {"volume": 15.24, "a": 5.524, "b": 11.107, "c": 15.897}, "minus_measured": {"volume": -0.31, "a": -0.053, "b": -0.12, "c": 0.007}, "volume_above_measured_percent": -2.0, "magnetic_order": "antiferromagnetic"}, {"method": "optB88-vdW", "program": "VASP 6.6.1", "values": {"volume": 15.35, "a": 5.543, "b": 11.14, "c": 15.912}, "minus_measured": {"volume": -0.2, "a": -0.034, "b": -0.087, "c": 0.022}, "volume_above_measured_percent": -1.2, "magnetic_order": "antiferromagnetic"}, {"method": "PBE+D3", "program": "our DFT code", "values": {"volume": 15.42, "a": 5.554, "b": 11.166, "c": 15.916}, "minus_measured": {"volume": -0.13, "a": -0.023, "b": -0.061, "c": 0.026}, "volume_above_measured_percent": -0.8, "magnetic_order": "antiferromagnetic", "vCPU_hours": 21, "longest_run": "Our DFT code, PBE+D3 single point with band energies (64 atoms, 48 k-points, bands at 38 k-points, spin-polarised): 6.3 min on 16 vCPUs (Intel Xeon)"}, {"method": "rev-vdW-DF2", "program": "VASP 6.6.1", "values": {"volume": 15.3, "a": 5.535, "b": 11.127, "c": 15.896}, "minus_measured": {"volume": -0.25, "a": -0.042, "b": -0.1, "c": 0.006}, "volume_above_measured_percent": -1.6, "magnetic_order": "antiferromagnetic"}, {"method": "revPBE+D3", "program": "our DFT code", "values": {"volume": 15.67, "a": 5.583, "b": 11.226, "c": 16.005}, "minus_measured": {"volume": 0.12, "a": 0.006, "b": -0.001, "c": 0.115}, "volume_above_measured_percent": 0.8, "magnetic_order": "antiferromagnetic", "vCPU_hours": 20, "longest_run": "Our DFT code, revPBE+D3 single point with band energies (64 atoms, 48 k-points, bands at 38 k-points, spin-polarised): 3.5 min on 16 vCPUs (AMD EPYC)"}, {"method": "rVV10", "program": "VASP 6.6.1", "values": {"volume": 15.51, "a": 5.568, "b": 11.191, "c": 15.934}, "minus_measured": {"volume": -0.04, "a": -0.009, "b": -0.036, "c": 0.044}, "volume_above_measured_percent": -0.2, "magnetic_order": "antiferromagnetic"}, {"method": "vdW-DF-cx", "program": "VASP 6.6.1", "values": {"volume": 15.2, "a": 5.52, "b": 11.102, "c": 15.869}, "minus_measured": {"volume": -0.35, "a": -0.057, "b": -0.125, "c": -0.021}, "volume_above_measured_percent": -2.3, "magnetic_order": "antiferromagnetic"}, {"method": "vdW-DF2", "program": "VASP 6.6.1", "values": {"volume": 16.43, "a": 5.699, "b": 11.399, "c": 16.182}, "minus_measured": {"volume": 0.88, "a": 0.122, "b": 0.172, "c": 0.292}, "volume_above_measured_percent": 5.7, "magnetic_order": "antiferromagnetic"}, {"method": "vdW-DF3-opt2", "program": "VASP 6.6.1", "values": {"volume": 15.17, "a": 5.519, "b": 11.099, "c": 15.846}, "minus_measured": {"volume": -0.38, "a": -0.058, "b": -0.128, "c": -0.044}, "volume_above_measured_percent": -2.4, "magnetic_order": "antiferromagnetic"}], "meta-GGAs": [{"method": "LAK", "program": "VASP 6.6.1", "values": {"volume": 15.71, "a": 5.608, "b": 11.262, "c": 15.916}, "minus_measured": {"volume": 0.16, "a": 0.031, "b": 0.035, "c": 0.026}, "volume_above_measured_percent": 1.0, "magnetic_order": "antiferromagnetic"}, {"method": "MS2", "program": "VASP 6.6.1", "values": {"volume": 15.49, "a": 5.565, "b": 11.17, "c": 15.942}, "minus_measured": {"volume": -0.06, "a": -0.012, "b": -0.057, "c": 0.052}, "volume_above_measured_percent": -0.4, "magnetic_order": "antiferromagnetic"}, {"method": "r²SCAN", "program": "our DFT code", "values": {"volume": 15.44, "a": 5.56, "b": 11.167, "c": 15.913}, "minus_measured": {"volume": -0.11, "a": -0.017, "b": -0.06, "c": 0.023}, "volume_above_measured_percent": -0.7, "magnetic_order": "antiferromagnetic", "vCPU_hours": 14, "longest_run": "Our DFT code, r²SCAN single point with band energies (64 atoms, 48 k-points, bands at 40 k-points, spin-polarised): 5.0 min on 16 vCPUs (Intel Xeon)"}, {"method": "r²SCAN", "program": "VASP 6.6.1", "values": {"volume": 15.42, "a": 5.56, "b": 11.166, "c": 15.896}, "minus_measured": {"volume": -0.13, "a": -0.017, "b": -0.061, "c": 0.006}, "volume_above_measured_percent": -0.8, "magnetic_order": "antiferromagnetic"}, {"method": "r²SCAN+D3", "program": "our DFT code", "values": {"volume": 15.21, "a": 5.526, "b": 11.102, "c": 15.87}, "minus_measured": {"volume": -0.34, "a": -0.051, "b": -0.125, "c": -0.02}, "volume_above_measured_percent": -2.1, "magnetic_order": "antiferromagnetic", "vCPU_hours": 14, "longest_run": "Our DFT code, r²SCAN+D3 single point with band energies (64 atoms, 48 k-points, bands at 29 k-points, spin-polarised): 3.6 min on 16 vCPUs (AMD EPYC)"}, {"method": "r²SCAN+D4", "program": "our DFT code", "values": {"volume": 15.3, "a": 5.541, "b": 11.132, "c": 15.877}, "minus_measured": {"volume": -0.25, "a": -0.036, "b": -0.095, "c": -0.013}, "volume_above_measured_percent": -1.6, "magnetic_order": "antiferromagnetic", "vCPU_hours": 14, "longest_run": "Our DFT code, r²SCAN+D4 single point with band energies (64 atoms, 48 k-points, bands at 40 k-points, spin-polarised): 8.0 min on 16 vCPUs (AMD EPYC)"}, {"method": "r²SCAN+rVV10", "program": "our DFT code", "values": {"volume": 15.15, "a": 5.514, "b": 11.081, "c": 15.868}, "minus_measured": {"volume": -0.4, "a": -0.063, "b": -0.146, "c": -0.022}, "volume_above_measured_percent": -2.5, "magnetic_order": "antiferromagnetic", "vCPU_hours": 13, "longest_run": "Our DFT code, r²SCAN+rVV10 single point with band energies (64 atoms, 48 k-points, bands at 29 k-points, spin-polarised): 3.2 min on 16 vCPUs (Intel Xeon)"}], "functionals with a Hubbard U": [{"method": "PBE+U", "program": "our DFT code", "values": {"volume": 16.37, "a": 5.713, "b": 11.415, "c": 16.07}, "minus_measured": {"volume": 0.82, "a": 0.136, "b": 0.188, "c": 0.18}, "volume_above_measured_percent": 5.3, "magnetic_order": "antiferromagnetic", "vCPU_hours": 13, "longest_run": "Our DFT code, PBE+U single point with band energies (64 atoms, 40 k-points, bands at 22 k-points, spin-polarised): 5.2 min on 16 vCPUs (Intel Xeon)"}, {"method": "r²SCAN+U", "program": "our DFT code", "values": {"volume": 15.62, "a": 5.59, "b": 11.221, "c": 15.939}, "minus_measured": {"volume": 0.07, "a": 0.013, "b": -0.006, "c": 0.049}, "volume_above_measured_percent": 0.5, "magnetic_order": "antiferromagnetic", "vCPU_hours": 16, "longest_run": "Our DFT code, r²SCAN+U single point with band energies (64 atoms, 48 k-points, bands at 39 k-points, spin-polarised): 6.5 min on 16 vCPUs (Intel Xeon)"}], "hybrid functionals": [{"method": "B3LYP", "program": "our DFT code", "values": {"volume": 16.16, "a": 5.675, "b": 11.378, "c": 16.017}, "minus_measured": {"volume": 0.61, "a": 0.098, "b": 0.151, "c": 0.127}, "volume_above_measured_percent": 3.9, "magnetic_order": "antiferromagnetic", "vCPU_hours": 23, "longest_run": "Our DFT code, B3LYP single point (64 atoms, 2 k-points, spin-polarised): 9.8 min on 16 vCPUs (AMD EPYC)"}, {"method": "HSE06", "program": "our DFT code", "values": {"volume": 15.78, "a": 5.625, "b": 11.278, "c": 15.921}, "minus_measured": {"volume": 0.23, "a": 0.048, "b": 0.051, "c": 0.031}, "volume_above_measured_percent": 1.5, "magnetic_order": "antiferromagnetic", "vCPU_hours": 29, "longest_run": "Our DFT code, HSE06 single point (64 atoms, 2 k-points, spin-polarised): 21 min on 16 vCPUs (Intel Xeon)"}, {"method": "HSE06+D3", "program": "our DFT code", "values": {"volume": 15.2, "a": 5.543, "b": 11.118, "c": 15.783}, "minus_measured": {"volume": -0.35, "a": -0.034, "b": -0.109, "c": -0.107}, "volume_above_measured_percent": -2.2, "magnetic_order": "antiferromagnetic", "vCPU_hours": 23, "longest_run": "Our DFT code, HSE06+D3 single point (64 atoms, 2 k-points, spin-polarised): 14 min on 16 vCPUs (Intel Xeon)"}, {"method": "HSEsol", "program": "our DFT code", "values": {"volume": 15.2, "a": 5.55, "b": 11.134, "c": 15.743}, "minus_measured": {"volume": -0.35, "a": -0.027, "b": -0.093, "c": -0.147}, "volume_above_measured_percent": -2.2, "magnetic_order": "antiferromagnetic", "vCPU_hours": 56, "longest_run": "Our DFT code, HSEsol relaxation (64 atoms, 2 k-points, spin-polarised, 6 steps): 45 min on 16 vCPUs (AMD EPYC)"}, {"method": "PBE0", "program": "our DFT code", "values": {"volume": 15.76, "a": 5.622, "b": 11.272, "c": 15.913}, "minus_measured": {"volume": 0.21, "a": 0.045, "b": 0.045, "c": 0.023}, "volume_above_measured_percent": 1.4, "magnetic_order": "antiferromagnetic", "vCPU_hours": 26, "longest_run": "Our DFT code, PBE0 single point (64 atoms, 2 k-points, spin-polarised): 12 min on 16 vCPUs (AMD EPYC)"}, {"method": "r²SCAN0", "program": "our DFT code", "values": {"volume": 15.44, "a": 5.575, "b": 11.181, "c": 15.851}, "minus_measured": {"volume": -0.11, "a": -0.002, "b": -0.046, "c": -0.039}, "volume_above_measured_percent": -0.7, "magnetic_order": "antiferromagnetic", "vCPU_hours": 25, "longest_run": "Our DFT code, r²SCAN0 single point (64 atoms, 2 k-points, spin-polarised): 15 min on 16 vCPUs (Intel Xeon)"}, {"method": "r²SCANh", "program": "our DFT code", "values": {"volume": 15.45, "a": 5.572, "b": 11.181, "c": 15.877}, "minus_measured": {"volume": -0.1, "a": -0.005, "b": -0.046, "c": -0.013}, "volume_above_measured_percent": -0.6, "magnetic_order": "antiferromagnetic", "vCPU_hours": 24, "longest_run": "Our DFT code, r²SCANh single point (64 atoms, 2 k-points, spin-polarised): 13 min on 16 vCPUs (Intel Xeon)"}]}, "without_a_value": [{"methods": ["BEEF-vdW in VASP", "r²SCAN in ABINIT", "revTPSS in VASP"], "why": "It gave no result. It was stopped before it finished."}, {"methods": ["SCAN in VASP"], "why": "Our set-up doesn't run it."}, {"methods": ["r²SCAN-L in VASP"], "why": "Our set-up doesn't run it."}, {"methods": ["OFR2 in VASP"], "why": "Our set-up doesn't run it."}]}